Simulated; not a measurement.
{"formula": "CsHoZnTe3", "space_group": "Cmcm", "property": "cell", "units": {"volume": "Å³ per atom", "a": "Å", "b": "Å", "c": "Å"}, "notes": ["The measured volume is a single paper's, mostly at room temperature, and other papers' can differ from it by 1 or 2%.", "A calculated cell leaves out zero-point and thermal expansion, unless its method names them.", "The starting structure is a measured one from the Crystallography Open Database, with 12 atoms in the primitive cell.", "Our PAW files hold the 4f electrons of Ho in the core, as those of a trivalent ion, so its 4f moments and levels are left out unless a method treats that shell by name.", "A method without structure_from relaxed the crystal itself. Its time sums all of its runs on this crystal, with any search of magnetic orders. A method with structure_from starts from that ground state, whose runs its time leaves out, and so does one with relaxed_again_from, which then relaxes the crystal by its own method. Runs on elements and free atoms, which many crystals share, are mostly left out too. Machines differ, so like runs' times can differ severalfold. K-points are counted before symmetry."], "measured": [{"quantity": "volume", "value": 35.31, "conditions": "at 153 K", "source": "Yao et al., Inorganic Chemistry, 2004; COD 4312035"}, {"quantity": "a", "value": 4.376, "conditions": "at 153 K", "source": "Yao et al., Inorganic Chemistry, 2004; COD 4312035"}, {"quantity": "b", "value": 16.721, "conditions": "at 153 K", "source": "Yao et al., Inorganic Chemistry, 2004; COD 4312035"}, {"quantity": "c", "value": 11.582, "conditions": "at 153 K", "source": "Yao et al., Inorganic Chemistry, 2004; COD 4312035"}], "calculated": {"the local density approximation": [{"method": "LDA", "program": "our DFT code", "values": {"volume": 32.96, "a": 4.276, "b": 16.349, "c": 11.315}, "minus_measured": {"volume": -2.35, "a": -0.1, "b": -0.372, "c": -0.267}, "volume_above_measured_percent": -6.7, "vCPU_hours": 0.12, "longest_run": "Our DFT code, LDA relaxation (12 atoms, 24 k-points, 7 steps): 35 s on 4 vCPUs (AMD EPYC)"}], "GGAs": [{"method": "AM05", "program": "VASP 6.6.1", "values": {"volume": 35.9, "a": 4.353, "b": 17.2, "c": 11.508}, "minus_measured": {"volume": 0.59, "a": -0.023, "b": 0.479, "c": -0.074}, "volume_above_measured_percent": 1.7}, {"method": "BLYP", "program": "our DFT code", "values": {"volume": 40.61, "a": 4.552, "b": 17.814, "c": 12.02}, "minus_measured": {"volume": 5.3, "a": 0.176, "b": 1.093, "c": 0.438}, "volume_above_measured_percent": 15.0, "vCPU_hours": 0.17, "longest_run": "Our DFT code, BLYP relaxation (12 atoms, 24 k-points, 9 steps): 53 s on 4 vCPUs (AMD EPYC)"}, {"method": "PBE", "program": "VASP 6.6.1", "values": {"volume": 37.4, "a": 4.425, "b": 17.343, "c": 11.698}, "minus_measured": {"volume": 2.09, "a": 0.049, "b": 0.622, "c": 0.116}, "volume_above_measured_percent": 5.9}, {"method": "PBE", "program": "our DFT code", "values": {"volume": 37.39, "a": 4.424, "b": 17.343, "c": 11.696}, "minus_measured": {"volume": 2.08, "a": 0.048, "b": 0.622, "c": 0.114}, "volume_above_measured_percent": 5.9, "vCPU_hours": 0.17, "longest_run": "Our DFT code, PBE relaxation (12 atoms, 24 k-points, 8 steps): 48 s on 4 vCPUs (AMD EPYC)"}, {"method": "PBEsol", "program": "our DFT code", "values": {"volume": 34.69, "a": 4.331, "b": 16.781, "c": 11.454}, "minus_measured": {"volume": -0.62, "a": -0.045, "b": 0.06, "c": -0.128}, "volume_above_measured_percent": -1.8, "vCPU_hours": 0.13, "longest_run": "Our DFT code, PBEsol relaxation (12 atoms, 24 k-points, 9 steps): 44 s on 4 vCPUs (AMD EPYC)"}, {"method": "PBEsol", "program": "VASP 6.6.1", "values": {"volume": 34.74, "a": 4.338, "b": 16.777, "c": 11.456}, "minus_measured": {"volume": -0.57, "a": -0.038, "b": 0.056, "c": -0.126}, "volume_above_measured_percent": -1.6}, {"method": "revPBE", "program": "our DFT code", "values": {"volume": 39.47, "a": 4.486, "b": 17.823, "c": 11.848}, "minus_measured": {"volume": 4.16, "a": 0.11, "b": 1.102, "c": 0.266}, "volume_above_measured_percent": 11.8, "vCPU_hours": 0.17, "longest_run": "Our DFT code, revPBE relaxation (12 atoms, 24 k-points, 9 steps): 48 s on 4 vCPUs (AMD EPYC)"}, {"method": "RPBE", "program": "our DFT code", "values": {"volume": 40.07, "a": 4.506, "b": 17.935, "c": 11.899}, "minus_measured": {"volume": 4.76, "a": 0.13, "b": 1.214, "c": 0.317}, "volume_above_measured_percent": 13.5, "vCPU_hours": 0.21, "longest_run": "Our DFT code, RPBE relaxation (12 atoms, 24 k-points, 9 steps): 58 s on 4 vCPUs (AMD EPYC)"}], "GGAs with dispersion forces": [{"method": "BEEF-vdW", "program": "VASP 6.6.1", "values": {"volume": 38.07, "a": 4.46, "b": 17.403, "c": 11.773}, "minus_measured": {"volume": 2.76, "a": 0.084, "b": 0.682, "c": 0.191}, "volume_above_measured_percent": 7.8}, {"method": "optB86b-vdW", "program": "VASP 6.6.1", "values": {"volume": 35.07, "a": 4.364, "b": 16.694, "c": 11.552}, "minus_measured": {"volume": -0.24, "a": -0.012, "b": -0.027, "c": -0.03}, "volume_above_measured_percent": -0.7}, {"method": "optB88-vdW", "program": "VASP 6.6.1", "values": {"volume": 35.73, "a": 4.4, "b": 16.751, "c": 11.635}, "minus_measured": {"volume": 0.42, "a": 0.024, "b": 0.03, "c": 0.053}, "volume_above_measured_percent": 1.2}, {"method": "PBE+D3", "program": "our DFT code", "values": {"volume": 34.81, "a": 4.344, "b": 16.72, "c": 11.502}, "minus_measured": {"volume": -0.5, "a": -0.032, "b": -0.001, "c": -0.08}, "volume_above_measured_percent": -1.4, "vCPU_hours": 0.16, "longest_run": "Our DFT code, PBE+D3 relaxation (12 atoms, 24 k-points, 12 steps): 67 s on 4 vCPUs (AMD EPYC)"}, {"method": "rev-vdW-DF2", "program": "VASP 6.6.1", "values": {"volume": 35.22, "a": 4.372, "b": 16.721, "c": 11.564}, "minus_measured": {"volume": -0.09, "a": -0.004, "b": 0.0, "c": -0.018}, "volume_above_measured_percent": -0.2}, {"method": "revPBE+D3", "program": "our DFT code", "values": {"volume": 34.53, "a": 4.32, "b": 16.725, "c": 11.469}, "minus_measured": {"volume": -0.78, "a": -0.056, "b": 0.004, "c": -0.113}, "volume_above_measured_percent": -2.2, "vCPU_hours": 0.15, "longest_run": "Our DFT code, revPBE+D3 relaxation (12 atoms, 24 k-points, 11 steps): 58 s on 4 vCPUs (AMD EPYC)"}, {"method": "rVV10", "program": "VASP 6.6.1", "values": {"volume": 36.26, "a": 4.44, "b": 16.708, "c": 11.732}, "minus_measured": {"volume": 0.95, "a": 0.064, "b": -0.013, "c": 0.15}, "volume_above_measured_percent": 2.7}, {"method": "vdW-DF-cx", "program": "VASP 6.6.1", "values": {"volume": 34.67, "a": 4.336, "b": 16.694, "c": 11.495}, "minus_measured": {"volume": -0.64, "a": -0.04, "b": -0.027, "c": -0.087}, "volume_above_measured_percent": -1.8}, {"method": "vdW-DF2", "program": "VASP 6.6.1", "values": {"volume": 39.42, "a": 4.565, "b": 17.239, "c": 12.023}, "minus_measured": {"volume": 4.11, "a": 0.189, "b": 0.518, "c": 0.441}, "volume_above_measured_percent": 11.6}, {"method": "vdW-DF3-opt2", "program": "VASP 6.6.1", "values": {"volume": 34.91, "a": 4.358, "b": 16.659, "c": 11.541}, "minus_measured": {"volume": -0.4, "a": -0.018, "b": -0.062, "c": -0.041}, "volume_above_measured_percent": -1.1}], "meta-GGAs": [{"method": "LAK", "program": "VASP 6.6.1", "values": {"volume": 37.9, "a": 4.477, "b": 17.172, "c": 11.83}, "minus_measured": {"volume": 2.59, "a": 0.101, "b": 0.451, "c": 0.248}, "volume_above_measured_percent": 7.3}, {"method": "MS2", "program": "VASP 6.6.1", "values": {"volume": 35.94, "a": 4.364, "b": 17.123, "c": 11.543}, "minus_measured": {"volume": 0.63, "a": -0.012, "b": 0.402, "c": -0.039}, "volume_above_measured_percent": 1.8}, {"method": "revTPSS", "program": "VASP 6.6.1", "values": {"volume": 36.09, "a": 4.364, "b": 17.207, "c": 11.536}, "minus_measured": {"volume": 0.78, "a": -0.012, "b": 0.486, "c": -0.046}, "volume_above_measured_percent": 2.2}, {"method": "r²SCAN", "program": "our DFT code", "values": {"volume": 36.56, "a": 4.4, "b": 17.109, "c": 11.656}, "minus_measured": {"volume": 1.25, "a": 0.024, "b": 0.388, "c": 0.074}, "volume_above_measured_percent": 3.5}, {"method": "r²SCAN", "program": "VASP 6.6.1", "values": {"volume": 36.58, "a": 4.401, "b": 17.103, "c": 11.663}, "minus_measured": {"volume": 1.27, "a": 0.025, "b": 0.382, "c": 0.081}, "volume_above_measured_percent": 3.6}, {"method": "r²SCAN+D3", "program": "our DFT code", "values": {"volume": 35.39, "a": 4.366, "b": 16.806, "c": 11.576}, "minus_measured": {"volume": 0.08, "a": -0.01, "b": 0.085, "c": -0.006}, "volume_above_measured_percent": 0.2, "vCPU_hours": 0.13, "longest_run": "Our DFT code, r²SCAN+D3 relaxation (12 atoms, 24 k-points, 6 steps): 21 s on 4 vCPUs (AMD EPYC)"}, {"method": "r²SCAN+D4", "program": "our DFT code", "values": {"volume": 35.86, "a": 4.38, "b": 16.93, "c": 11.607}, "minus_measured": {"volume": 0.55, "a": 0.004, "b": 0.209, "c": 0.025}, "volume_above_measured_percent": 1.5, "vCPU_hours": 0.15, "longest_run": "Our DFT code, r²SCAN+D4 relaxation (12 atoms, 24 k-points, 7 steps): 21 s on 4 vCPUs (AMD EPYC)"}, {"method": "r²SCAN+rVV10", "program": "our DFT code", "values": {"volume": 35.22, "a": 4.364, "b": 16.744, "c": 11.568}, "minus_measured": {"volume": -0.09, "a": -0.012, "b": 0.023, "c": -0.014}, "volume_above_measured_percent": -0.3}, {"method": "SCAN", "program": "VASP 6.6.1", "values": {"volume": 36.09, "a": 4.38, "b": 17.042, "c": 11.604}, "minus_measured": {"volume": 0.78, "a": 0.004, "b": 0.321, "c": 0.022}, "volume_above_measured_percent": 2.2}], "hybrid functionals": [{"method": "B3LYP", "program": "our DFT code", "values": {"volume": 39.4, "a": 4.513, "b": 17.586, "c": 11.913}, "minus_measured": {"volume": 4.09, "a": 0.137, "b": 0.865, "c": 0.331}, "volume_above_measured_percent": 11.6, "vCPU_hours": 2.9, "longest_run": "Our DFT code, B3LYP relaxation (12 atoms, 20 k-points, 8 steps): 8.5 min on 16 vCPUs (AMD EPYC)"}, {"method": "HSE06", "program": "our DFT code", "values": {"volume": 36.93, "a": 4.415, "b": 17.212, "c": 11.662}, "minus_measured": {"volume": 1.62, "a": 0.039, "b": 0.491, "c": 0.08}, "volume_above_measured_percent": 4.6, "vCPU_hours": 2.7, "longest_run": "Our DFT code, HSE06 relaxation (12 atoms, 20 k-points, 6 steps): 5.8 min on 16 vCPUs (AMD EPYC)"}, {"method": "HSE06+D3", "program": "our DFT code", "values": {"volume": 33.44, "a": 4.307, "b": 16.33, "c": 11.409}, "minus_measured": {"volume": -1.87, "a": -0.069, "b": -0.391, "c": -0.173}, "volume_above_measured_percent": -5.3, "vCPU_hours": 2.1, "longest_run": "Our DFT code, HSE06+D3 relaxation (12 atoms, 20 k-points, 6 steps): 6.0 min on 16 vCPUs (AMD EPYC)"}, {"method": "HSEsol", "program": "our DFT code", "values": {"volume": 35.06, "a": 4.35, "b": 16.83, "c": 11.496}, "minus_measured": {"volume": -0.25, "a": -0.026, "b": 0.109, "c": -0.086}, "volume_above_measured_percent": -0.7, "vCPU_hours": 6.1, "longest_run": "Our DFT code, HSEsol relaxation (12 atoms, 20 k-points, 7 steps): 21 min on 16 vCPUs (Intel Xeon)"}, {"method": "PBE0", "program": "our DFT code", "values": {"volume": 36.85, "a": 4.412, "b": 17.195, "c": 11.658}, "minus_measured": {"volume": 1.54, "a": 0.036, "b": 0.474, "c": 0.076}, "volume_above_measured_percent": 4.3, "vCPU_hours": 2.5, "longest_run": "Our DFT code, PBE0 relaxation (12 atoms, 20 k-points, 6 steps): 6.7 min on 16 vCPUs (AMD EPYC)"}, {"method": "r²SCAN0", "program": "our DFT code", "values": {"volume": 36.41, "a": 4.399, "b": 17.061, "c": 11.644}, "minus_measured": {"volume": 1.1, "a": 0.023, "b": 0.34, "c": 0.062}, "volume_above_measured_percent": 3.1, "vCPU_hours": 2.5, "longest_run": "Our DFT code, r²SCAN0 relaxation (12 atoms, 20 k-points, 6 steps): 6.4 min on 16 vCPUs (AMD EPYC)"}, {"method": "r²SCANh", "program": "our DFT code", "values": {"volume": 36.53, "a": 4.403, "b": 17.089, "c": 11.652}, "minus_measured": {"volume": 1.22, "a": 0.027, "b": 0.368, "c": 0.07}, "volume_above_measured_percent": 3.4, "vCPU_hours": 1.5, "longest_run": "Our DFT code, r²SCANh relaxation (12 atoms, 20 k-points, 4 steps): 3.4 min on 16 vCPUs (AMD EPYC)"}]}, "without_a_value": [{"methods": ["HSE06 in VASP"], "why": "Our set-up doesn't run it."}, {"methods": ["r²SCAN in ABINIT"], "why": "Our set-up doesn't run it."}, {"methods": ["r²SCAN-L in VASP"], "why": "Our set-up doesn't run it."}, {"methods": ["OFR2 in VASP"], "why": "Our set-up doesn't run it."}]}